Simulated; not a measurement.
{"formula": "IrO2", "space_group": "P4_2/mnm", "property": "formation and cohesive energy", "units": {"formation energy": "eV per atom", "cohesive energy": "eV per atom"}, "notes": ["A measured enthalpy of formation is usually for about 298 K, and from the elements in their standard states. It includes zero-point motion and the heat that the compound and its elements take up from 0 K, which a calculated formation energy leaves out.", "The measured volume is a single paper's, mostly at room temperature, and other papers' can differ from it by 1 or 2%.", "The starting structure is a measured one from the Crystallography Open Database, with 6 atoms in the primitive cell.", "Each ground state has the lowest of a few collinear magnetic orders, which needn't be the real crystal's.", "A method without structure_from relaxed the crystal itself. Its time sums all of its runs on this crystal, with any search of magnetic orders. A method with structure_from starts from that ground state, whose runs its time leaves out, and so does one with relaxed_again_from, which then relaxes the crystal by its own method. Runs on elements and free atoms, which many crystals share, are mostly left out too. Machines differ, so like runs' times can differ severalfold. K-points are counted before symmetry."], "measured": [{"quantity": "enthalpy of formation", "value": -0.838, "conditions": "at room temperature, taken here to be of the form with space group P4_2/mnm", "source": "quoted by Friedrich et al., arXiv:1811.08952, 2018"}, {"quantity": "cohesive energy", "value": 4.86, "conditions": "as an enthalpy, which we made from the first enthalpy of formation above and the elements' measured enthalpies of atomisation at 298 K", "source": "for the elements, Li, A Compendium of Geochemistry, 2000, Table I-2, mostly from the NBS tables of 1982; Cox et al., CODATA Key Values for Thermodynamics, 1989", "remark": "Vibrations, and the free atoms' spin–orbit coupling, usually put such a value below the cohesive energy that is calculated without them, most of all with light or with heavy elements."}], "calculated": {"learned potentials": [{"method": "MACE-MPA-0 (a learned potential that was trained on PBE), at its own relaxed structure and not DFT's", "program": "UPET 0.3.1; MACE 0.3.16; ASE 3.30", "values": {"formation energy": -0.699}, "minus_measured": {"formation energy": 0.139}, "vCPU_hours": 0.22, "longest_run": "The learned potentials MACE-MPA-0, PET-MAD, PET-OMat and PET-OMATPES, relaxation in each (8 atoms): 48 s on 4 vCPUs (AMD EPYC)", "time_is_shared_with": ["PET-MAD", "PET-OMATPES", "PET-OMat"]}, {"method": "PET-MAD (a learned potential that was trained on r²SCAN), at its own relaxed structure and not DFT's", "program": "UPET 0.3.1; MACE 0.3.16; ASE 3.30", "values": {"formation energy": -0.946}, "minus_measured": {"formation energy": -0.108}, "vCPU_hours": 0.22, "longest_run": "The learned potentials MACE-MPA-0, PET-MAD, PET-OMat and PET-OMATPES, relaxation in each (8 atoms): 48 s on 4 vCPUs (AMD EPYC)", "time_is_shared_with": ["PET-OMATPES", "PET-OMat", "MACE-MPA-0"]}, {"method": "PET-OMat (a learned potential that was trained on PBE), at its own relaxed structure and not DFT's", "program": "UPET 0.3.1; MACE 0.3.16; ASE 3.30", "values": {"formation energy": -0.776}, "minus_measured": {"formation energy": 0.062}, "vCPU_hours": 0.22, "longest_run": "The learned potentials MACE-MPA-0, PET-MAD, PET-OMat and PET-OMATPES, relaxation in each (8 atoms): 48 s on 4 vCPUs (AMD EPYC)", "time_is_shared_with": ["PET-MAD", "PET-OMATPES", "MACE-MPA-0"]}, {"method": "PET-OMATPES (a learned potential that was trained on r²SCAN), at its own relaxed structure and not DFT's", "program": "UPET 0.3.1; MACE 0.3.16; ASE 3.30", "values": {"formation energy": -0.866}, "minus_measured": {"formation energy": -0.028}, "vCPU_hours": 0.22, "longest_run": "The learned potentials MACE-MPA-0, PET-MAD, PET-OMat and PET-OMATPES, relaxation in each (8 atoms): 48 s on 4 vCPUs (AMD EPYC)", "time_is_shared_with": ["PET-MAD", "PET-OMat", "MACE-MPA-0"]}], "the local density approximation": [{"method": "LDA", "program": "our DFT code", "notes": ["Its PAW files were made for PBE, and in tests two programs' LDA formation energies typically differed by 0.01 eV per atom, and by 0.02 in oxides."], "values": {"formation energy": -1.166}, "minus_measured": {"formation energy": -0.328}, "volume_above_measured_percent": -3.8, "magnetic_order": "none", "vCPU_hours": 0.086, "longest_run": "Our DFT code, LDA single point (12 atoms, 160 k-points, spin-polarised, light settings): 11 s on 4 vCPUs (Intel Xeon)"}], "GGAs": [{"method": "BLYP", "program": "our DFT code", "values": {"formation energy": -0.901}, "minus_measured": {"formation energy": -0.063}, "volume_above_measured_percent": 5.6, "magnetic_order": "none", "vCPU_hours": 0.094, "longest_run": "Our DFT code, BLYP single point (12 atoms, 150 k-points, spin-polarised, light settings): 9 s on 4 vCPUs (Intel Xeon)"}, {"method": "PBE", "program": "VASP 6.6.1", "values": {"formation energy": -0.796}, "minus_measured": {"formation energy": 0.042}, "volume_above_measured_percent": 1.8, "magnetic_order": "none"}, {"method": "PBE", "program": "our DFT code", "values": {"formation energy": -0.792}, "minus_measured": {"formation energy": 0.046}, "volume_above_measured_percent": 1.7, "magnetic_order": "none", "vCPU_hours": 0.093, "longest_run": "Our DFT code, PBE relaxation (6 atoms, 588 k-points, spin-polarised, 6 steps): 12 s on 4 vCPUs (Intel Xeon)"}, {"method": "PBEsol", "program": "our DFT code", "values": {"formation energy": -0.884}, "minus_measured": {"formation energy": -0.046}, "volume_above_measured_percent": -1.6, "magnetic_order": "none", "vCPU_hours": 0.092, "longest_run": "Our DFT code, PBEsol relaxation (6 atoms, 588 k-points, spin-polarised, 6 steps): 12 s on 4 vCPUs (Intel Xeon)"}, {"method": "PBEsol", "program": "VASP 6.6.1", "values": {"formation energy": -0.887}, "minus_measured": {"formation energy": -0.049}, "volume_above_measured_percent": -1.6, "magnetic_order": "none"}, {"method": "revPBE", "program": "our DFT code", "values": {"formation energy": -0.628}, "minus_measured": {"formation energy": 0.21}, "volume_above_measured_percent": 3.2, "magnetic_order": "none", "vCPU_hours": 0.091, "longest_run": "Our DFT code, revPBE relaxation (6 atoms, 588 k-points, spin-polarised, 6 steps): 12 s on 4 vCPUs (Intel Xeon)"}, {"method": "RPBE", "program": "our DFT code", "values": {"formation energy": -0.616}, "minus_measured": {"formation energy": 0.222}, "volume_above_measured_percent": 3.8, "magnetic_order": "none", "vCPU_hours": 0.091, "longest_run": "Our DFT code, RPBE single point (12 atoms, 192 k-points, spin-polarised, light settings): 9 s on 4 vCPUs (Intel Xeon)"}], "GGAs with dispersion forces": [{"method": "BEEF-vdW", "program": "VASP 6.6.1", "values": {"formation energy": -0.766}, "minus_measured": {"formation energy": 0.072}, "volume_above_measured_percent": 3.2, "magnetic_order": "none"}, {"method": "optB86b-vdW", "program": "VASP 6.6.1", "values": {"formation energy": -0.947}, "minus_measured": {"formation energy": -0.109}, "volume_above_measured_percent": 0.3, "magnetic_order": "none"}, {"method": "optB88-vdW", "program": "VASP 6.6.1", "values": {"formation energy": -1.026}, "minus_measured": {"formation energy": -0.188}, "volume_above_measured_percent": 1.6, "magnetic_order": "none"}, {"method": "PBE+D3", "program": "our DFT code", "values": {"formation energy": -0.793}, "minus_measured": {"formation energy": 0.045}, "volume_above_measured_percent": 0.3, "magnetic_order": "none", "vCPU_hours": 0.086, "longest_run": "Our DFT code, PBE+D3 single point (12 atoms, 150 k-points, spin-polarised, light settings): 8 s on 4 vCPUs (Intel Xeon)"}, {"method": "rev-vdW-DF2", "program": "VASP 6.6.1", "values": {"formation energy": -0.935}, "minus_measured": {"formation energy": -0.097}, "volume_above_measured_percent": 0.4, "magnetic_order": "none"}, {"method": "revPBE+D3", "program": "our DFT code", "values": {"formation energy": -0.642}, "minus_measured": {"formation energy": 0.196}, "volume_above_measured_percent": 0.3, "magnetic_order": "none", "vCPU_hours": 0.091, "longest_run": "Our DFT code, revPBE+D3 relaxation (6 atoms, 588 k-points, spin-polarised, 6 steps): 7 s on 4 vCPUs (AMD EPYC)"}, {"method": "rVV10", "program": "VASP 6.6.1", "values": {"formation energy": -1.01}, "minus_measured": {"formation energy": -0.172}, "volume_above_measured_percent": 4.2, "magnetic_order": "none"}, {"method": "vdW-DF-cx", "program": "VASP 6.6.1", "values": {"formation energy": -0.888}, "minus_measured": {"formation energy": -0.05}, "volume_above_measured_percent": -0.8, "magnetic_order": "none"}, {"method": "vdW-DF2", "program": "VASP 6.6.1", "values": {"formation energy": -1.104}, "minus_measured": {"formation energy": -0.266}, "volume_above_measured_percent": 8.7, "magnetic_order": "none"}, {"method": "vdW-DF3-opt2", "program": "VASP 6.6.1", "values": {"formation energy": -0.975}, "minus_measured": {"formation energy": -0.137}, "volume_above_measured_percent": 0.1, "magnetic_order": "none"}, {"method": "BEEF-vdW, with its ensemble's spread", "program": "VASP 6.6.1", "relaxed_again_from": "r²SCAN", "uncertainty_of_the_calculation": {"formation energy": 0.3}, "values": {"formation energy": -0.766}, "minus_measured": {"formation energy": 0.072}}], "meta-GGAs": [{"method": "LAK", "program": "VASP 6.6.1", "notes": ["The ground state's runs didn't search the filling of the open d or f shell, so a state of lower energy, perhaps with a gap, may have been missed."], "values": {"formation energy": -1.067}, "minus_measured": {"formation energy": -0.229}, "volume_above_measured_percent": 2.5, "magnetic_order": "antiferromagnetic"}, {"method": "MS2", "program": "VASP 6.6.1", "values": {"formation energy": -0.773}, "minus_measured": {"formation energy": 0.065}, "volume_above_measured_percent": -1.0, "magnetic_order": "none"}, {"method": "revTPSS", "program": "VASP 6.6.1", "notes": ["In our tests this functional took one or more elements, which it isn't run on, to energies that seem too low by over 0.1 eV per atom. A compound could do the same."], "values": {"formation energy": -0.724}, "minus_measured": {"formation energy": 0.114}, "volume_above_measured_percent": 0.0, "magnetic_order": "none"}, {"method": "r²SCAN", "program": "our DFT code", "values": {"formation energy": -0.949, "cohesive energy": 5.22}, "minus_measured": {"formation energy": -0.111, "cohesive energy": 0.36}, "volume_above_measured_percent": -0.7, "magnetic_order": "none", "vCPU_hours": 0.22, "longest_run": "Our DFT code, r²SCAN single point (12 atoms, 160 k-points, spin-polarised, light settings): 25 s on 4 vCPUs (Intel Xeon Platinum 8488C)"}, {"method": "r²SCAN", "program": "VASP 6.6.1", "values": {"formation energy": -0.959, "cohesive energy": 5.19}, "minus_measured": {"formation energy": -0.121, "cohesive energy": 0.33}, "volume_above_measured_percent": -0.7, "magnetic_order": "none"}, {"method": "r²SCAN", "program": "ABINIT 10.8.3", "notes": ["With this program's PAW files, the formation energies of some oxides, nitrides and fluorides lay 0.04 to 0.07 eV per atom from another program's in tests."], "values": {"formation energy": -0.93}, "minus_measured": {"formation energy": -0.092}, "volume_above_measured_percent": -0.6, "magnetic_order": "none"}, {"method": "r²SCAN+D3", "program": "our DFT code", "values": {"formation energy": -0.951}, "minus_measured": {"formation energy": -0.113}, "volume_above_measured_percent": -1.3, "magnetic_order": "none", "vCPU_hours": 0.21, "longest_run": "Our DFT code, r²SCAN+D3 single point (12 atoms, 160 k-points, spin-polarised, light settings): 18 s on 4 vCPUs (AMD EPYC)"}, {"method": "r²SCAN+D4", "program": "our DFT code", "values": {"formation energy": -0.967}, "minus_measured": {"formation energy": -0.129}, "volume_above_measured_percent": -1.2, "magnetic_order": "none", "vCPU_hours": 0.18, "longest_run": "Our DFT code, r²SCAN+D4 single point (12 atoms, 160 k-points, spin-polarised, light settings): 12 s on 4 vCPUs (AMD EPYC)"}, {"method": "r²SCAN+rVV10", "program": "our DFT code", "values": {"formation energy": -0.987, "cohesive energy": 5.42}, "minus_measured": {"formation energy": -0.149, "cohesive energy": 0.56}, "volume_above_measured_percent": -1.4, "magnetic_order": "none", "vCPU_hours": 0.22, "longest_run": "Our DFT code, r²SCAN+rVV10 single point (6 atoms, 300 k-points, spin-polarised, light settings): 15 s on 4 vCPUs (AMD EPYC)"}, {"method": "SCAN", "program": "VASP 6.6.1", "notes": ["The ground state's runs didn't search the filling of the open d or f shell, so a state of lower energy, perhaps with a gap, may have been missed."], "values": {"formation energy": -0.972}, "minus_measured": {"formation energy": -0.134}, "volume_above_measured_percent": -1.3, "magnetic_order": "antiferromagnetic"}, {"method": "r²SCAN+rVV10, corrected for spin–orbit coupling", "program": "our DFT code", "structure_from": "r²SCAN+rVV10", "spin_orbit_shift_from": {"formation energy": "r²SCAN+rVV10+SOC in our DFT code", "cohesive energy": "r²SCAN+rVV10+SOC in our DFT code"}, "values": {"formation energy": -1.02, "cohesive energy": 5.21}, "minus_measured": {"formation energy": -0.182, "cohesive energy": 0.35}, "vCPU_hours": 0.098, "longest_run": "Our DFT code, r²SCAN+rVV10+SOC single point with density of states (6 atoms, 441 k-points, 3,528-point k-mesh for the density of states): 22 s on 16 vCPUs (AMD EPYC)"}, {"method": "r²SCAN, corrected for spin–orbit coupling", "program": "our DFT code", "structure_from": "r²SCAN", "spin_orbit_shift_from": {"formation energy": "r²SCAN+SOC in our DFT code", "cohesive energy": "r²SCAN+SOC in our DFT code"}, "values": {"formation energy": -0.983, "cohesive energy": 5.01}, "minus_measured": {"formation energy": -0.145, "cohesive energy": 0.15}, "vCPU_hours": 0.036, "longest_run": "Our DFT code, r²SCAN+SOC single point with density of states (6 atoms, 441 k-points, 3,528-point k-mesh for the density of states): 8 s on 16 vCPUs (AMD EPYC)"}], "hybrid functionals": [{"method": "B3LYP", "program": "our DFT code", "values": {"formation energy": -0.913}, "minus_measured": {"formation energy": -0.075}, "volume_above_measured_percent": 1.4, "magnetic_order": "ferromagnetic, too faint to trust", "vCPU_hours": 2.7, "longest_run": "Our DFT code, B3LYP single point (6 atoms, 250 k-points, spin-polarised): 3.1 min on 16 vCPUs (AMD EPYC)"}, {"method": "HSE06", "program": "our DFT code", "values": {"formation energy": -0.787}, "minus_measured": {"formation energy": 0.051}, "volume_above_measured_percent": -1.3, "magnetic_order": "ferromagnetic", "vCPU_hours": 1.9, "longest_run": "Our DFT code, HSE06 relaxation (6 atoms, 250 k-points, spin-polarised, 5 steps): 2.3 min on 16 vCPUs (AMD EPYC)"}, {"method": "HSE06", "program": "VASP 6.6.1", "values": {"formation energy": -0.771}, "minus_measured": {"formation energy": 0.067}, "volume_above_measured_percent": -2.4, "magnetic_order": "none"}, {"method": "HSE06+D3", "program": "our DFT code", "values": {"formation energy": -0.737}, "minus_measured": {"formation energy": 0.101}, "volume_above_measured_percent": -2.7, "magnetic_order": "ferromagnetic", "vCPU_hours": 2.3, "longest_run": "Our DFT code, HSE06+D3 relaxation (6 atoms, 250 k-points, spin-polarised, 5 steps): 2.3 min on 16 vCPUs (Intel Xeon)"}, {"method": "HSEsol", "program": "our DFT code", "values": {"formation energy": -0.872}, "minus_measured": {"formation energy": -0.034}, "volume_above_measured_percent": -3.3, "magnetic_order": "ferromagnetic", "vCPU_hours": 2.5, "longest_run": "Our DFT code, HSEsol relaxation (6 atoms, 250 k-points, spin-polarised, 4 steps): 2.6 min on 16 vCPUs (Intel Xeon)"}, {"method": "PBE0", "program": "our DFT code", "values": {"formation energy": -0.772}, "minus_measured": {"formation energy": 0.066}, "volume_above_measured_percent": -2.2, "magnetic_order": "ferromagnetic, too faint to trust", "vCPU_hours": 2.1, "longest_run": "Our DFT code, PBE0 relaxation (6 atoms, 250 k-points, spin-polarised, 4 steps): 1.9 min on 16 vCPUs (Intel Xeon)"}, {"method": "r²SCAN0", "program": "our DFT code", "values": {"formation energy": -0.931}, "minus_measured": {"formation energy": -0.093}, "volume_above_measured_percent": -2.2, "magnetic_order": "ferromagnetic", "vCPU_hours": 2.9, "longest_run": "Our DFT code, r²SCAN0 relaxation (6 atoms, 250 k-points, spin-polarised, 5 steps): 3.9 min on 16 vCPUs (AMD EPYC)"}, {"method": "r²SCANh", "program": "our DFT code", "values": {"formation energy": -0.92}, "minus_measured": {"formation energy": -0.082}, "volume_above_measured_percent": -1.1, "magnetic_order": "ferromagnetic", "vCPU_hours": 1.9, "longest_run": "Our DFT code, r²SCANh relaxation (6 atoms, 250 k-points, spin-polarised, 5 steps): 1.9 min on 16 vCPUs (AMD EPYC)"}, {"method": "HSE06, corrected for spin–orbit coupling", "program": "our DFT code", "structure_from": "HSE06", "spin_orbit_shift_from": {"formation energy": "r²SCAN+SOC in our DFT code"}, "values": {"formation energy": -0.821}, "minus_measured": {"formation energy": 0.017}, "vCPU_hours": 0.031, "longest_run": "Our DFT code, r²SCAN+SOC single point with density of states (6 atoms, 441 k-points, 3,528-point k-mesh for the density of states): 7 s on 16 vCPUs (Intel Xeon)"}], "the RPA": [{"method": "RPA", "program": "VASP 6.6.1", "structure_from": "r²SCAN", "uncertainty_of_the_calculation": {"formation energy": 0.03, "cohesive energy": 0.1}, "notes": ["The RPA's orbitals, r²SCAN's and not PBEsol's, were chosen here partly because they matched measured energies and volumes slightly better, in tests that may have included this crystal."], "values": {"formation energy": -0.8, "cohesive energy": 4.85}, "minus_measured": {"formation energy": 0.04, "cohesive energy": -0.01}}]}, "without_a_value": [{"methods": ["AM05 in VASP"], "why": "It ran, and gave no value of this that we count. Its report says: Elemental O couldn't be calculated in AM05, so there is no formation energy."}, {"methods": ["r²SCAN-L in VASP"], "why": "Our set-up doesn't run it."}, {"methods": ["OFR2 in VASP"], "why": "Our set-up doesn't run it."}, {"methods": ["AFQMC on cohesion, on r²SCAN in our DFT code"], "why": "Our set-up doesn't run it: As it's set up here, AFQMC walks closed shells at one k-point, so it takes only an insulator without moments, and this crystal isn't one."}, {"methods": ["diffusion Monte Carlo on cohesion, on r²SCAN in our DFT code"], "why": "Our set-up doesn't run it: As it's set up here, diffusion Monte Carlo takes only an insulator without moments, and this crystal isn't one."}]}